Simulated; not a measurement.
{"formula": "LaOBr", "space_group": "P4/nmm", "property": "cell", "units": {"volume": "Å³ per atom", "a": "Å", "c": "Å"}, "notes": ["The measured volume is a single paper's, mostly at room temperature, and other papers' can differ from it by 1 or 2%.", "A calculated cell leaves out zero-point and thermal expansion, unless its method names them.", "The starting structure is a measured one from the Crystallography Open Database, with 6 atoms in the primitive cell.", "A method without structure_from relaxed the crystal itself. Its time sums all of its runs on this crystal, with any search of magnetic orders. A method with structure_from starts from that ground state, whose runs its time leaves out, and so does one with relaxed_again_from, which then relaxes the crystal by its own method. Runs on elements and free atoms, which many crystals share, are mostly left out too. Machines differ, so like runs' times can differ severalfold. K-points are counted before symmetry."], "caution": "Some of these results are doubtful; see the notes after them.", "measured": [{"quantity": "volume", "value": 21.31, "conditions": "at an unlisted temperature", "source": "Haeuseler and Jung, Materials Research Bulletin 21, 1291, 1986; COD 1530049"}, {"quantity": "a", "value": 4.159, "conditions": "at an unlisted temperature", "source": "Haeuseler and Jung, Materials Research Bulletin 21, 1291, 1986; COD 1530049"}, {"quantity": "c", "value": 7.392, "conditions": "at an unlisted temperature", "source": "Haeuseler and Jung, Materials Research Bulletin 21, 1291, 1986; COD 1530049"}], "calculated": {"the local density approximation": [{"method": "LDA", "program": "our DFT code", "values": {"volume": 19.98, "a": 4.083, "c": 7.19}, "minus_measured": {"volume": -1.33, "a": -0.076, "c": -0.202}, "volume_above_measured_percent": -6.3, "vCPU_hours": 0.03, "longest_run": "Our DFT code, LDA relaxation (6 atoms, 64 k-points, 7 steps): 6 s on 4 vCPUs (AMD EPYC)"}], "GGAs": [{"method": "BLYP", "program": "our DFT code", "caution": "Some of these results are doubtful; see the notes after them.", "values": {"volume": 38.15}, "minus_measured": {"volume": 16.84}, "volume_above_measured_percent": 79.0, "vCPU_hours": 0.06, "longest_run": "Our DFT code, BLYP relaxation (6 atoms, 64 k-points, 25 steps): 26 s on 4 vCPUs (Intel Xeon)"}, {"method": "PBE", "program": "VASP 6.6.1", "caution": "Some of these results are doubtful; see the notes after them.", "values": {"volume": 24.62, "a": 4.086, "c": 8.845}, "minus_measured": {"volume": 3.31, "a": -0.073, "c": 1.453}, "volume_above_measured_percent": 15.5}, {"method": "PBE", "program": "our DFT code", "caution": "Some of these results are doubtful; see the notes after them.", "values": {"volume": 24.7, "a": 4.087, "c": 8.871}, "minus_measured": {"volume": 3.39, "a": -0.072, "c": 1.479}, "volume_above_measured_percent": 15.9, "vCPU_hours": 0.037, "longest_run": "Our DFT code, PBE relaxation (6 atoms, 64 k-points, 10 steps): 8 s on 4 vCPUs (AMD EPYC)"}, {"method": "PBEsol", "program": "our DFT code", "values": {"volume": 20.72, "a": 4.111, "c": 7.356}, "minus_measured": {"volume": -0.59, "a": -0.048, "c": -0.036}, "volume_above_measured_percent": -2.8, "vCPU_hours": 0.026, "longest_run": "Our DFT code, PBEsol relaxation (6 atoms, 64 k-points, 7 steps): 6 s on 4 vCPUs (AMD EPYC)"}, {"method": "PBEsol", "program": "VASP 6.6.1", "values": {"volume": 20.67, "a": 4.11, "c": 7.343}, "minus_measured": {"volume": -0.64, "a": -0.049, "c": -0.049}, "volume_above_measured_percent": -3.0}, {"method": "revPBE", "program": "our DFT code", "caution": "Some of these results are doubtful; see the notes after them.", "values": {"volume": 31.01, "a": 4.11, "c": 11.013}, "minus_measured": {"volume": 9.7, "a": -0.049, "c": 3.621}, "volume_above_measured_percent": 45.5, "vCPU_hours": 0.053, "longest_run": "Our DFT code, revPBE relaxation (6 atoms, 50 k-points, 2 steps): 14 s on 4 vCPUs (Intel Xeon)"}, {"method": "RPBE", "program": "our DFT code", "caution": "Some of these results are doubtful; see the notes after them.", "values": {"volume": 29.26, "a": 4.122, "c": 10.332}, "minus_measured": {"volume": 7.95, "a": -0.037, "c": 2.94}, "volume_above_measured_percent": 37.3, "vCPU_hours": 0.039, "longest_run": "Our DFT code, RPBE relaxation (6 atoms, 64 k-points, 13 steps): 10 s on 4 vCPUs (AMD EPYC)"}], "GGAs with dispersion forces": [{"method": "BEEF-vdW", "program": "VASP 6.6.1", "values": {"volume": 24.53, "a": 4.116, "c": 8.687}, "minus_measured": {"volume": 3.22, "a": -0.043, "c": 1.295}, "volume_above_measured_percent": 15.1}, {"method": "optB86b-vdW", "program": "VASP 6.6.1", "values": {"volume": 21.14, "a": 4.138, "c": 7.406}, "minus_measured": {"volume": -0.17, "a": -0.021, "c": 0.014}, "volume_above_measured_percent": -0.8}, {"method": "optB88-vdW", "program": "VASP 6.6.1", "values": {"volume": 21.49, "a": 4.154, "c": 7.471}, "minus_measured": {"volume": 0.18, "a": -0.005, "c": 0.079}, "volume_above_measured_percent": 0.8}, {"method": "PBE+D3", "program": "our DFT code", "values": {"volume": 21.06, "a": 4.138, "c": 7.381}, "minus_measured": {"volume": -0.25, "a": -0.021, "c": -0.011}, "volume_above_measured_percent": -1.2, "vCPU_hours": 0.038, "longest_run": "Our DFT code, PBE+D3 single point (6 atoms, 64 k-points, spin-polarised): 12 s on 4 vCPUs (Intel Xeon)"}, {"method": "rev-vdW-DF2", "program": "VASP 6.6.1", "values": {"volume": 21.2, "a": 4.14, "c": 7.421}, "minus_measured": {"volume": -0.11, "a": -0.019, "c": 0.029}, "volume_above_measured_percent": -0.5}, {"method": "revPBE+D3", "program": "our DFT code", "values": {"volume": 20.97, "a": 4.138, "c": 7.346}, "minus_measured": {"volume": -0.34, "a": -0.021, "c": -0.046}, "volume_above_measured_percent": -1.6, "vCPU_hours": 0.04, "longest_run": "Our DFT code, revPBE+D3 single point with band energies (6 atoms, 64 k-points, bands at 66 k-points): 11 s on 4 vCPUs (Intel Xeon)"}, {"method": "rVV10", "program": "VASP 6.6.1", "values": {"volume": 21.9, "a": 4.187, "c": 7.495}, "minus_measured": {"volume": 0.59, "a": 0.028, "c": 0.103}, "volume_above_measured_percent": 2.8}, {"method": "vdW-DF-cx", "program": "VASP 6.6.1", "values": {"volume": 20.8, "a": 4.124, "c": 7.339}, "minus_measured": {"volume": -0.51, "a": -0.035, "c": -0.053}, "volume_above_measured_percent": -2.4}, {"method": "vdW-DF2", "program": "VASP 6.6.1", "values": {"volume": 23.74, "a": 4.221, "c": 7.993}, "minus_measured": {"volume": 2.43, "a": 0.062, "c": 0.601}, "volume_above_measured_percent": 11.4}, {"method": "vdW-DF3-opt2", "program": "VASP 6.6.1", "values": {"volume": 20.99, "a": 4.137, "c": 7.359}, "minus_measured": {"volume": -0.32, "a": -0.022, "c": -0.033}, "volume_above_measured_percent": -1.5}], "meta-GGAs": [{"method": "LAK", "program": "VASP 6.6.1", "values": {"volume": 22.59, "a": 4.178, "c": 7.764}, "minus_measured": {"volume": 1.28, "a": 0.019, "c": 0.372}, "volume_above_measured_percent": 6.0}, {"method": "MS2", "program": "VASP 6.6.1", "values": {"volume": 21.52, "a": 4.118, "c": 7.617}, "minus_measured": {"volume": 0.21, "a": -0.041, "c": 0.225}, "volume_above_measured_percent": 1.0}, {"method": "revTPSS", "program": "VASP 6.6.1", "values": {"volume": 21.33, "a": 4.15, "c": 7.431}, "minus_measured": {"volume": 0.02, "a": -0.009, "c": 0.039}, "volume_above_measured_percent": 0.1}, {"method": "r²SCAN", "program": "our DFT code", "values": {"volume": 21.87, "a": 4.142, "c": 7.647}, "minus_measured": {"volume": 0.56, "a": -0.017, "c": 0.255}, "volume_above_measured_percent": 2.6, "vCPU_hours": 0.034, "longest_run": "Our DFT code, r²SCAN single point (6 atoms, 64 k-points, spin-polarised): 9 s on 4 vCPUs (AMD EPYC)"}, {"method": "r²SCAN", "program": "VASP 6.6.1", "values": {"volume": 21.83, "a": 4.139, "c": 7.647}, "minus_measured": {"volume": 0.52, "a": -0.02, "c": 0.255}, "volume_above_measured_percent": 2.4}, {"method": "r²SCAN", "program": "ABINIT 10.8.3", "values": {"volume": 21.87, "a": 4.156, "c": 7.6}, "minus_measured": {"volume": 0.56, "a": -0.003, "c": 0.208}, "volume_above_measured_percent": 2.6}, {"method": "r²SCAN+D3", "program": "our DFT code", "values": {"volume": 21.27, "a": 4.144, "c": 7.433}, "minus_measured": {"volume": -0.04, "a": -0.015, "c": 0.041}, "volume_above_measured_percent": -0.2, "vCPU_hours": 0.043, "longest_run": "Our DFT code, r²SCAN+D3 single point (6 atoms, 294 k-points): 12 s on 4 vCPUs (Intel Xeon)"}, {"method": "r²SCAN+D4", "program": "our DFT code", "values": {"volume": 21.43, "a": 4.143, "c": 7.494}, "minus_measured": {"volume": 0.12, "a": -0.016, "c": 0.102}, "volume_above_measured_percent": 0.6, "vCPU_hours": 0.038, "longest_run": "Our DFT code, r²SCAN+D4 relaxation (6 atoms, 64 k-points, 6 steps): 9 s on 4 vCPUs (Intel Xeon)"}, {"method": "r²SCAN+rVV10", "program": "our DFT code", "values": {"volume": 21.21, "a": 4.144, "c": 7.41}, "minus_measured": {"volume": -0.1, "a": -0.015, "c": 0.018}, "volume_above_measured_percent": -0.5, "vCPU_hours": 0.044, "longest_run": "Our DFT code, r²SCAN+rVV10 single point with band energies (6 atoms, 64 k-points, bands at 66 k-points): 12 s on 4 vCPUs (Intel Xeon)"}, {"method": "SCAN", "program": "VASP 6.6.1", "values": {"volume": 21.61, "a": 4.13, "c": 7.599}, "minus_measured": {"volume": 0.3, "a": -0.029, "c": 0.207}, "volume_above_measured_percent": 1.4}], "hybrid functionals": [{"method": "B3LYP", "program": "our DFT code", "caution": "Some of these results are doubtful; see the notes after them.", "values": {"volume": 34.08}, "minus_measured": {"volume": 12.77}, "volume_above_measured_percent": 59.9, "vCPU_hours": 0.41, "longest_run": "Our DFT code, B3LYP relaxation (6 atoms, 32 k-points, 19 steps): 50 s on 16 vCPUs (AMD EPYC)"}, {"method": "HSE06", "program": "our DFT code", "values": {"volume": 23.58, "a": 4.076, "c": 8.516}, "minus_measured": {"volume": 2.27, "a": -0.083, "c": 1.124}, "volume_above_measured_percent": 10.7, "vCPU_hours": 0.22, "longest_run": "Our DFT code, HSE06 relaxation (6 atoms, 32 k-points, 7 steps): 17 s on 16 vCPUs (AMD EPYC)"}, {"method": "HSE06", "program": "VASP 6.6.1", "values": {"volume": 22.96, "a": 4.081, "c": 8.274}, "minus_measured": {"volume": 1.65, "a": -0.078, "c": 0.882}, "volume_above_measured_percent": 7.8}, {"method": "HSE06+D3", "program": "our DFT code", "values": {"volume": 20.39, "a": 4.112, "c": 7.236}, "minus_measured": {"volume": -0.92, "a": -0.047, "c": -0.156}, "volume_above_measured_percent": -4.3, "vCPU_hours": 0.17, "longest_run": "Our DFT code, HSE06+D3 relaxation (6 atoms, 32 k-points, 6 steps): 18 s on 16 vCPUs (Intel Xeon)"}, {"method": "HSEsol", "program": "our DFT code", "values": {"volume": 20.78, "a": 4.106, "c": 7.395}, "minus_measured": {"volume": -0.53, "a": -0.053, "c": 0.003}, "volume_above_measured_percent": -2.5, "vCPU_hours": 0.29, "longest_run": "Our DFT code, HSEsol relaxation (6 atoms, 32 k-points, 8 steps): 42 s on 16 vCPUs (AMD EPYC)"}, {"method": "PBE0", "program": "our DFT code", "values": {"volume": 23.26, "a": 4.082, "c": 8.374}, "minus_measured": {"volume": 1.95, "a": -0.077, "c": 0.982}, "volume_above_measured_percent": 9.1, "vCPU_hours": 0.24, "longest_run": "Our DFT code, PBE0 relaxation (6 atoms, 32 k-points, 7 steps): 24 s on 16 vCPUs (Intel Xeon)"}, {"method": "r²SCAN0", "program": "our DFT code", "values": {"volume": 21.69, "a": 4.13, "c": 7.63}, "minus_measured": {"volume": 0.38, "a": -0.029, "c": 0.238}, "volume_above_measured_percent": 1.8, "vCPU_hours": 0.23, "longest_run": "Our DFT code, r²SCAN0 relaxation (6 atoms, 32 k-points, 5 steps): 27 s on 16 vCPUs (AMD EPYC 7R32)"}, {"method": "r²SCANh", "program": "our DFT code", "values": {"volume": 21.78, "a": 4.137, "c": 7.636}, "minus_measured": {"volume": 0.47, "a": -0.022, "c": 0.244}, "volume_above_measured_percent": 2.2, "vCPU_hours": 0.13, "longest_run": "Our DFT code, r²SCANh relaxation (6 atoms, 32 k-points, 4 steps): 10 s on 16 vCPUs (AMD EPYC)"}]}, "without_a_value": [{"methods": ["AM05 in VASP"], "why": "It gave no result. The electrons did not reach self-consistency."}, {"methods": ["r²SCAN-L in VASP"], "why": "Our set-up doesn't run it."}, {"methods": ["OFR2 in VASP"], "why": "Our set-up doesn't run it."}], "notes_on_the_results": {"notes_on_several_methods": [{"methods": ["BLYP", "PBE", "revPBE", "RPBE", "B3LYP"], "note": "Its relaxation moved far from the starting structure, so its bonding may differ from the real crystal's."}]}}